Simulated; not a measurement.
{"formula": "TiAl3", "space_group": "I4/mmm", "property": "formation and cohesive energy", "units": {"formation energy": "eV per atom", "cohesive energy": "eV per atom"}, "notes": ["A measured enthalpy of formation is usually for about 298 K, and from the elements in their standard states. It includes zero-point motion and the heat that the compound and its elements take up from 0 K, which a calculated formation energy leaves out.", "The starting structure is a calculated one from the Materials Project, with 4 atoms in the primitive cell.", "A method without structure_from relaxed the crystal itself. Its time sums all of its runs on this crystal, with any search of magnetic orders. A method with structure_from starts from that ground state, whose runs its time leaves out, and so does one with relaxed_again_from, which then relaxes the crystal by its own method. Runs on elements and free atoms, which many crystals share, are mostly left out too. Machines differ, so like runs' times can differ severalfold. K-points are counted before symmetry."], "measured": [{"quantity": "enthalpy of formation", "value": -0.383, "conditions": "at 298 K, by direct reaction calorimetry, taken here to be of the form with space group I4/mmm", "source": "quoted by Stuve and Ferrante, Bureau of Mines Report of Investigations 7834, 1974"}, {"quantity": "cohesive energy", "value": 4.17, "conditions": "as an enthalpy, which we made from the first enthalpy of formation above and the elements' measured enthalpies of atomisation at 298 K", "source": "for the elements, Cox et al., CODATA Key Values for Thermodynamics, 1989", "remark": "Vibrations, and the free atoms' spin–orbit coupling, usually put such a value below the cohesive energy that is calculated without them, most of all with light or with heavy elements."}], "calculated": {"learned potentials": [{"method": "MACE-MPA-0 (a learned potential that was trained on PBE), at its own relaxed structure and not DFT's", "program": "UPET 0.3.1; MACE 0.3.16; ASE 3.30", "values": {"formation energy": -0.405}, "minus_measured": {"formation energy": -0.022}, "vCPU_hours": 0.49, "longest_run": "The learned potentials MACE-MPA-0, PET-MAD, PET-OMat and PET-OMATPES, relaxation in each (16 atoms): 48 s on 4 vCPUs (Intel Xeon)", "time_is_shared_with": ["PET-MAD", "PET-OMATPES", "PET-OMat"]}, {"method": "PET-MAD (a learned potential that was trained on r²SCAN), at its own relaxed structure and not DFT's", "program": "UPET 0.3.1; MACE 0.3.16; ASE 3.30", "values": {"formation energy": -0.441}, "minus_measured": {"formation energy": -0.058}, "vCPU_hours": 0.49, "longest_run": "The learned potentials MACE-MPA-0, PET-MAD, PET-OMat and PET-OMATPES, relaxation in each (16 atoms): 48 s on 4 vCPUs (Intel Xeon)", "time_is_shared_with": ["PET-OMATPES", "PET-OMat", "MACE-MPA-0"]}, {"method": "PET-OMat (a learned potential that was trained on PBE), at its own relaxed structure and not DFT's", "program": "UPET 0.3.1; MACE 0.3.16; ASE 3.30", "values": {"formation energy": -0.395}, "minus_measured": {"formation energy": -0.012}, "vCPU_hours": 0.49, "longest_run": "The learned potentials MACE-MPA-0, PET-MAD, PET-OMat and PET-OMATPES, relaxation in each (16 atoms): 48 s on 4 vCPUs (Intel Xeon)", "time_is_shared_with": ["PET-MAD", "PET-OMATPES", "MACE-MPA-0"]}, {"method": "PET-OMATPES (a learned potential that was trained on r²SCAN), at its own relaxed structure and not DFT's", "program": "UPET 0.3.1; MACE 0.3.16; ASE 3.30", "values": {"formation energy": -0.431}, "minus_measured": {"formation energy": -0.048}, "vCPU_hours": 0.49, "longest_run": "The learned potentials MACE-MPA-0, PET-MAD, PET-OMat and PET-OMATPES, relaxation in each (16 atoms): 48 s on 4 vCPUs (Intel Xeon)", "time_is_shared_with": ["PET-MAD", "PET-OMat", "MACE-MPA-0"]}], "the local density approximation": [{"method": "LDA", "program": "our DFT code", "notes": ["Its PAW files were made for PBE, and in tests two programs' LDA formation energies typically differed by 0.01 eV per atom, and by 0.02 in oxides."], "values": {"formation energy": -0.412}, "minus_measured": {"formation energy": -0.029}, "vCPU_hours": 0.066, "longest_run": "Our DFT code, LDA single point (8 atoms, 300 k-points, spin-polarised, light settings): 6 s on 4 vCPUs (AMD EPYC)"}], "GGAs": [{"method": "AM05", "program": "VASP 6.6.1", "values": {"formation energy": -0.404}, "minus_measured": {"formation energy": -0.021}}, {"method": "BLYP", "program": "our DFT code", "values": {"formation energy": -0.387}, "minus_measured": {"formation energy": -0.004}, "vCPU_hours": 0.052, "longest_run": "Our DFT code, BLYP relaxation (4 atoms, 3,200 k-points, 5 steps): 9 s on 4 vCPUs (AMD EPYC)"}, {"method": "PBE", "program": "VASP 6.6.1", "values": {"formation energy": -0.4}, "minus_measured": {"formation energy": -0.017}}, {"method": "PBE", "program": "our DFT code", "values": {"formation energy": -0.397}, "minus_measured": {"formation energy": -0.014}, "vCPU_hours": 0.05, "longest_run": "Our DFT code, PBE relaxation (4 atoms, 3,456 k-points, 4 steps): 9 s on 4 vCPUs (AMD EPYC)"}, {"method": "PBEsol", "program": "our DFT code", "values": {"formation energy": -0.401}, "minus_measured": {"formation energy": -0.018}, "vCPU_hours": 0.061, "longest_run": "Our DFT code, PBEsol relaxation (4 atoms, 3,888 k-points, 4 steps): 5 s on 16 vCPUs (AMD EPYC)"}, {"method": "PBEsol", "program": "VASP 6.6.1", "values": {"formation energy": -0.402}, "minus_measured": {"formation energy": -0.019}}, {"method": "revPBE", "program": "our DFT code", "values": {"formation energy": -0.391}, "minus_measured": {"formation energy": -0.008}, "vCPU_hours": 0.052, "longest_run": "Our DFT code, revPBE relaxation (4 atoms, 3,456 k-points, 4 steps): 9 s on 4 vCPUs (AMD EPYC)"}, {"method": "RPBE", "program": "our DFT code", "values": {"formation energy": -0.389}, "minus_measured": {"formation energy": -0.006}, "vCPU_hours": 0.053, "longest_run": "Our DFT code, RPBE relaxation (4 atoms, 3,200 k-points, 5 steps): 10 s on 4 vCPUs (AMD EPYC)"}], "GGAs with dispersion forces": [{"method": "BEEF-vdW", "program": "VASP 6.6.1", "values": {"formation energy": -0.406}, "minus_measured": {"formation energy": -0.023}}, {"method": "optB86b-vdW", "program": "VASP 6.6.1", "values": {"formation energy": -0.402}, "minus_measured": {"formation energy": -0.019}}, {"method": "optB88-vdW", "program": "VASP 6.6.1", "values": {"formation energy": -0.404}, "minus_measured": {"formation energy": -0.021}}, {"method": "PBE+D3", "program": "our DFT code", "values": {"formation energy": -0.407}, "minus_measured": {"formation energy": -0.024}, "vCPU_hours": 0.066, "longest_run": "Our DFT code, PBE+D3 single point (8 atoms, 300 k-points, spin-polarised, light settings): 6 s on 4 vCPUs (AMD EPYC)"}, {"method": "rev-vdW-DF2", "program": "VASP 6.6.1", "values": {"formation energy": -0.402}, "minus_measured": {"formation energy": -0.019}}, {"method": "revPBE+D3", "program": "our DFT code", "values": {"formation energy": -0.411}, "minus_measured": {"formation energy": -0.028}, "vCPU_hours": 0.07, "longest_run": "Our DFT code, revPBE+D3 relaxation (4 atoms, 3,888 k-points, 5 steps): 6 s on 16 vCPUs (AMD EPYC)"}, {"method": "rVV10", "program": "VASP 6.6.1", "values": {"formation energy": -0.399}, "minus_measured": {"formation energy": -0.016}}, {"method": "vdW-DF-cx", "program": "VASP 6.6.1", "values": {"formation energy": -0.4}, "minus_measured": {"formation energy": -0.017}}, {"method": "vdW-DF2", "program": "VASP 6.6.1", "values": {"formation energy": -0.392}, "minus_measured": {"formation energy": -0.009}}, {"method": "vdW-DF3-opt2", "program": "VASP 6.6.1", "values": {"formation energy": -0.403}, "minus_measured": {"formation energy": -0.02}}, {"method": "BEEF-vdW, with its ensemble's spread", "program": "VASP 6.6.1", "relaxed_again_from": "r²SCAN", "uncertainty_of_the_calculation": {"formation energy": 0.02}, "values": {"formation energy": -0.406}, "minus_measured": {"formation energy": -0.023}}], "meta-GGAs": [{"method": "LAK", "program": "VASP 6.6.1", "notes": ["Its formation energy is from ω-Ti (space group P6/mmm, ferrimagnetic in LAK, unlike the real metal; LAK puts this form 16 meV per atom lower than hcp Ti) and fcc Al (space group Fm-3m)."], "values": {"formation energy": -0.43}, "minus_measured": {"formation energy": -0.047}}, {"method": "MS2", "program": "VASP 6.6.1", "values": {"formation energy": -0.401}, "minus_measured": {"formation energy": -0.018}}, {"method": "OFR2", "program": "VASP 6.6.1", "notes": ["In our tests this functional took one or more elements, which it isn't run on, to energies that seem too low by over 0.1 eV per atom. A compound could do the same."], "values": {"formation energy": -0.415}, "minus_measured": {"formation energy": -0.032}}, {"method": "revTPSS", "program": "VASP 6.6.1", "notes": ["In our tests this functional took one or more elements, which it isn't run on, to energies that seem too low by over 0.1 eV per atom. A compound could do the same."], "values": {"formation energy": -0.404}, "minus_measured": {"formation energy": -0.021}}, {"method": "r²SCAN", "program": "our DFT code", "notes": ["Its formation energy is from ω-Ti (space group P6/mmm, lower in r²SCAN than its usual form) and fcc Al (space group Fm-3m)."], "values": {"formation energy": -0.431, "cohesive energy": 4.3}, "minus_measured": {"formation energy": -0.048, "cohesive energy": 0.13}, "vCPU_hours": 0.069, "longest_run": "Our DFT code, r²SCAN relaxation (4 atoms, 3,456 k-points, 5 steps): 12 s on 4 vCPUs (AMD EPYC 9R45)"}, {"method": "r²SCAN", "program": "VASP 6.6.1", "notes": ["Its formation energy is from ω-Ti (space group P6/mmm, lower in r²SCAN than its usual form) and fcc Al (space group Fm-3m)."], "values": {"formation energy": -0.43, "cohesive energy": 4.3}, "minus_measured": {"formation energy": -0.047, "cohesive energy": 0.13}}, {"method": "r²SCAN", "program": "ABINIT 10.8.3", "notes": ["Its formation energy is from ω-Ti (space group P6/mmm, lower in r²SCAN than its usual form) and fcc Al (space group Fm-3m)."], "values": {"formation energy": -0.436}, "minus_measured": {"formation energy": -0.053}}, {"method": "r²SCAN+D3", "program": "our DFT code", "values": {"formation energy": -0.435}, "minus_measured": {"formation energy": -0.052}, "vCPU_hours": 0.08, "longest_run": "Our DFT code, r²SCAN+D3 relaxation (4 atoms, 3,888 k-points, 5 steps): 7 s on 16 vCPUs (AMD EPYC)"}, {"method": "r²SCAN+D4", "program": "our DFT code", "values": {"formation energy": -0.435}, "minus_measured": {"formation energy": -0.052}, "vCPU_hours": 0.074, "longest_run": "Our DFT code, r²SCAN+D4 single point (8 atoms, 256 k-points, spin-polarised, light settings): 7 s on 4 vCPUs (AMD EPYC)"}, {"method": "r²SCAN+rVV10", "program": "our DFT code", "notes": ["Its formation energy is from ω-Ti (space group P6/mmm, lower in r²SCAN+rVV10 than its usual form) and fcc Al (space group Fm-3m)."], "values": {"formation energy": -0.431, "cohesive energy": 4.47}, "minus_measured": {"formation energy": -0.048, "cohesive energy": 0.3}, "vCPU_hours": 0.083, "longest_run": "Our DFT code, r²SCAN+rVV10 single point (8 atoms, 256 k-points, spin-polarised, light settings): 7 s on 4 vCPUs (AMD EPYC)"}, {"method": "r²SCAN-L", "program": "VASP 6.6.1", "notes": ["In our tests this functional took one or more elements, which it isn't run on, to energies that seem too low by over 0.1 eV per atom. A compound could do the same."], "values": {"formation energy": -0.425}, "minus_measured": {"formation energy": -0.042}}, {"method": "SCAN", "program": "VASP 6.6.1", "notes": ["Its formation energy is from ω-Ti (space group P6/mmm, ferrimagnetic in SCAN, unlike the real metal; SCAN puts this form 27 meV per atom lower than hcp Ti) and fcc Al (space group Fm-3m)."], "values": {"formation energy": -0.414}, "minus_measured": {"formation energy": -0.031}}], "hybrid functionals": [{"method": "B3LYP", "program": "our DFT code", "values": {}, "minus_measured": {}, "vCPU_hours": 1.8, "longest_run": "Our DFT code, B3LYP single point (4 atoms, 432 k-points, spin-polarised): 3.2 min on 16 vCPUs (AMD EPYC)"}, {"method": "HSE06", "program": "our DFT code", "values": {"formation energy": -0.43}, "minus_measured": {"formation energy": -0.047}, "vCPU_hours": 1.7, "longest_run": "Our DFT code, HSE06 relaxation (4 atoms, 432 k-points, 4 steps): 3.8 min on 16 vCPUs (Intel Xeon)", "notes_on_the_results": {"notes": ["Its formation energy is from ω-Ti (space group P6/mmm, ferrimagnetic in the lowest state that our search found in HSE06, unlike the real metal; HSE06 puts this form 38 meV per atom lower than hcp Ti) and fcc Al (space group Fm-3m)."]}}, {"method": "HSE06", "program": "VASP 6.6.1", "values": {"formation energy": -0.432}, "minus_measured": {"formation energy": -0.049}, "notes_on_the_results": {"notes": ["Its formation energy is from ω-Ti (space group P6/mmm, antiferromagnetic in the lowest state that our search found in HSE06, unlike the real metal; HSE06 puts this form 54 meV per atom lower than hcp Ti) and fcc Al (space group Fm-3m)."]}}, {"method": "HSE06+D3", "program": "our DFT code", "values": {"formation energy": -0.447}, "minus_measured": {"formation energy": -0.064}, "vCPU_hours": 0.98, "longest_run": "Our DFT code, HSE06+D3 relaxation (4 atoms, 432 k-points, 5 steps): 70 s on 16 vCPUs (AMD EPYC)", "notes_on_the_results": {"notes": ["Its formation energy is from ω-Ti (space group P6/mmm, ferrimagnetic in the lowest state that our search found in HSE06+D3, unlike the real metal; HSE06+D3 puts this form 37 meV per atom lower than hcp Ti) and fcc Al (space group Fm-3m)."]}}, {"method": "HSEsol", "program": "our DFT code", "values": {"formation energy": -0.44}, "minus_measured": {"formation energy": -0.057}, "vCPU_hours": 0.87, "longest_run": "Our DFT code, HSEsol single point (4 atoms, 432 k-points, spin-polarised): 70 s on 16 vCPUs (AMD EPYC)", "notes_on_the_results": {"notes": ["Its formation energy is from ω-Ti (space group P6/mmm, ferrimagnetic in the lowest state that our search found in HSEsol, unlike the real metal; HSEsol puts this form 27 meV per atom lower than hcp Ti) and fcc Al (space group Fm-3m)."]}}, {"method": "PBE0", "program": "our DFT code", "values": {}, "minus_measured": {}, "vCPU_hours": 1.7, "longest_run": "Our DFT code, PBE0 single point (4 atoms, 432 k-points, spin-polarised): 2.6 min on 16 vCPUs (AMD EPYC)"}, {"method": "r²SCAN0", "program": "our DFT code", "values": {}, "minus_measured": {}, "vCPU_hours": 1.2, "longest_run": "Our DFT code, r²SCAN0 single point (4 atoms, 432 k-points, spin-polarised): 88 s on 16 vCPUs (AMD EPYC)"}, {"method": "r²SCANh", "program": "our DFT code", "values": {}, "minus_measured": {}, "vCPU_hours": 0.99, "longest_run": "Our DFT code, r²SCANh single point (4 atoms, 432 k-points, spin-polarised): 83 s on 16 vCPUs (AMD EPYC)"}], "the RPA": [{"method": "RPA", "program": "VASP 6.6.1", "structure_from": "r²SCAN", "qualified_as": {"formation energy": "from hcp Ti"}, "uncertainty_of_the_calculation": {"formation energy": 0.03, "cohesive energy": 0.16}, "notes": ["The RPA's orbitals, r²SCAN's and not PBEsol's, were chosen here partly because they matched measured energies and volumes slightly better, in tests that may have included this crystal."], "values": {"formation energy": -0.4, "cohesive energy": 3.97}, "minus_measured": {"formation energy": -0.02, "cohesive energy": -0.2}}]}, "without_a_value": [{"methods": ["AFQMC on cohesion, on r²SCAN in our DFT code"], "why": "Our set-up doesn't run it: As it's set up here, AFQMC walks closed shells at one k-point, so it takes only an insulator without moments, and this crystal isn't one."}, {"methods": ["diffusion Monte Carlo on cohesion, on r²SCAN in our DFT code"], "why": "Our set-up doesn't run it: As it's set up here, diffusion Monte Carlo takes only an insulator without moments, and this crystal isn't one."}]}